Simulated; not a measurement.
{"formula": "Li2O", "space_group": "Fm-3m", "property": "heat capacity and entropy", "units": {"heat capacity": "J/(K·mol of atoms)", "standard entropy": "J/(K·mol of atoms)"}, "notes": ["A measured heat capacity is at constant pressure, and so tends to lie above one at constant volume. It also includes any share of the spins and of the conduction electrons.", "A measured entropy includes any share of the spins and of the conduction electrons, and what expansion adds, which a value at a fixed volume leaves out.", "The starting structure is a measured one from the Crystallography Open Database, with 3 atoms in the primitive cell.", "A method without structure_from relaxed the crystal itself. Its time sums all of its runs on this crystal, with any search of magnetic orders. A method with structure_from starts from that ground state, whose runs its time leaves out, and so does one with relaxed_again_from, which then relaxes the crystal by its own method. Runs on elements and free atoms, which many crystals share, are mostly left out too. Machines differ, so like runs' times can differ severalfold. K-points are counted before symmetry."], "measured": [{"quantity": "heat capacity", "value": 18.03, "conditions": "at 298 K", "source": "quoted by the CRC Handbook of Chemistry and Physics, 2000"}, {"quantity": "standard entropy", "value": 12.53, "conditions": "at 298 K", "source": "quoted by the CRC Handbook of Chemistry and Physics, 2000"}], "calculated": {"learned potentials": [{"method": "PET-MAD, quasi-harmonic to first order, at constant pressure, on a structure that the potential relaxed and DFT didn't, at 300 K", "program": "the learned potential PET-MAD", "relaxed_again_from": "r²SCAN", "calculation": "quasi-harmonic phonons in a learned potential", "values": {"heat capacity": 17.2}, "minus_measured": {"heat capacity": -0.8}, "vCPU_hours": 0.077, "longest_run": "The learned potential PET-MAD, relaxation, and quasi-harmonic phonons in supercells (3-atom unit cell): 59 s on 4 vCPUs (AMD EPYC)"}, {"method": "PET-OMAD, quasi-harmonic to first order, at constant pressure, on a structure that the potential relaxed and DFT didn't, at 300 K", "program": "the learned potential PET-OMAD", "relaxed_again_from": "r²SCAN", "calculation": "quasi-harmonic phonons in a learned potential", "values": {"heat capacity": 18.4}, "minus_measured": {"heat capacity": 0.4}, "vCPU_hours": 0.052, "longest_run": "The learned potential PET-OMAD, relaxation, and quasi-harmonic phonons in supercells (3-atom unit cell): 35 s on 4 vCPUs (AMD EPYC)"}, {"method": "PET-OMat, quasi-harmonic to first order, at constant pressure, on a structure that the potential relaxed and DFT didn't, at 300 K", "program": "the learned potential PET-OMat", "relaxed_again_from": "r²SCAN", "calculation": "quasi-harmonic phonons in a learned potential", "values": {"heat capacity": 18.3}, "minus_measured": {"heat capacity": 0.3}, "vCPU_hours": 0.057, "longest_run": "The learned potential PET-OMat, relaxation, and quasi-harmonic phonons in supercells (3-atom unit cell): 37 s on 4 vCPUs (AMD EPYC)"}], "GGAs": [{"method": "PBEsol, quasi-harmonic to first order, at constant pressure, with the electrons' part, if any, at 300 K, on the crystal relaxed again in that", "program": "The DFT code; the learned potential PET-OMAD; the learned potential PET-MAD; the learned potential PET-OMat", "relaxed_again_from": "r²SCAN", "calculation": "quasi-harmonic phonons", "notes": ["Learned potentials only chose its wavevectors and screened its stability."], "values": {"heat capacity": 18.4}, "minus_measured": {"heat capacity": 0.4}, "vCPU_hours": 0.22, "longest_run": "PBEsol single point (12 atoms, 100 k-points): 7 s on 4 vCPUs (Intel Xeon)"}], "meta-GGAs": [{"method": "r²SCAN, quasi-harmonic to first order, at constant pressure, with the electrons' part, if any, at 300 K", "program": "The DFT code; the learned potential PET-OMAD; the learned potential PET-MAD; the learned potential PET-OMat", "structure_from": "r²SCAN", "calculation": "quasi-harmonic phonons", "notes": ["Learned potentials only chose its wavevectors and screened its stability."], "values": {"heat capacity": 18.0}, "minus_measured": {"heat capacity": 0.0}, "vCPU_hours": 0.45, "longest_run": "r²SCAN single point (12 atoms, 112 k-points): 24 s on 4 vCPUs (Intel Xeon)"}]}}